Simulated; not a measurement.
{"formula": "BeAl2O4", "space_group": "Pnma", "property": "cell", "units": {"volume": "Å³ per atom", "a": "Å", "b": "Å", "c": "Å"}, "notes": ["The measured volume is a single paper's, mostly at room temperature, and other papers' can differ from it by 1 or 2%.", "A calculated cell leaves out zero-point and thermal expansion, unless its method names them.", "The starting structure is a measured one from the Crystallography Open Database, with 28 atoms in the primitive cell.", "A method without structure_from relaxed the crystal itself. Its time sums all of its runs on this crystal, with any search of magnetic orders. A method with structure_from starts from that ground state, whose runs its time leaves out, and so does one with relaxed_again_from, which then relaxes the crystal by its own method. Runs on elements and free atoms, which many crystals share, are mostly left out too. Machines differ, so like runs' times can differ severalfold. K-points are counted before symmetry."], "measured": [{"quantity": "volume", "value": 8.12, "conditions": "at 298 K", "source": "Hazen and Finger, Physics and Chemistry of Minerals, 1987; COD 9005861"}, {"quantity": "a", "value": 9.396, "conditions": "at 298 K", "source": "Hazen and Finger, Physics and Chemistry of Minerals, 1987; COD 9005861"}, {"quantity": "b", "value": 5.471, "conditions": "at 298 K", "source": "Hazen and Finger, Physics and Chemistry of Minerals, 1987; COD 9005861"}, {"quantity": "c", "value": 4.424, "conditions": "at 298 K", "source": "Hazen and Finger, Physics and Chemistry of Minerals, 1987; COD 9005861"}], "calculated": {"learned potentials": [{"method": "MACE-MPA-0 (a learned potential that was trained on PBE), at its own relaxed structure and not DFT's", "program": "UPET 0.3.1; MACE 0.3.16; ASE 3.30", "calculation": "a look by learned potentials", "values": {"volume": 8.39}, "minus_measured": {"volume": 0.27}, "vCPU_hours": 1.0, "longest_run": "The learned potentials MACE-MPA-0, PET-MAD, PET-OMat and PET-OMATPES, relaxation in each (136 atoms): 2.4 min on 16 vCPUs (AMD EPYC)", "time_is_shared_with": ["PET-MAD", "PET-OMATPES", "PET-OMat"]}, {"method": "PET-MAD (a learned potential that was trained on r²SCAN), at its own relaxed structure and not DFT's", "program": "UPET 0.3.1; MACE 0.3.16; ASE 3.30", "calculation": "a look by learned potentials", "values": {"volume": 8.13}, "minus_measured": {"volume": 0.01}, "vCPU_hours": 1.0, "longest_run": "The learned potentials MACE-MPA-0, PET-MAD, PET-OMat and PET-OMATPES, relaxation in each (136 atoms): 2.4 min on 16 vCPUs (AMD EPYC)", "time_is_shared_with": ["PET-OMATPES", "PET-OMat", "MACE-MPA-0"]}, {"method": "PET-OMat (a learned potential that was trained on PBE), at its own relaxed structure and not DFT's", "program": "UPET 0.3.1; MACE 0.3.16; ASE 3.30", "calculation": "a look by learned potentials", "values": {"volume": 8.38}, "minus_measured": {"volume": 0.26}, "vCPU_hours": 1.0, "longest_run": "The learned potentials MACE-MPA-0, PET-MAD, PET-OMat and PET-OMATPES, relaxation in each (136 atoms): 2.4 min on 16 vCPUs (AMD EPYC)", "time_is_shared_with": ["PET-MAD", "PET-OMATPES", "MACE-MPA-0"]}, {"method": "PET-OMATPES (a learned potential that was trained on r²SCAN), at its own relaxed structure and not DFT's", "program": "UPET 0.3.1; MACE 0.3.16; ASE 3.30", "calculation": "a look by learned potentials", "values": {"volume": 8.11}, "minus_measured": {"volume": -0.01}, "vCPU_hours": 1.0, "longest_run": "The learned potentials MACE-MPA-0, PET-MAD, PET-OMat and PET-OMATPES, relaxation in each (136 atoms): 2.4 min on 16 vCPUs (AMD EPYC)", "time_is_shared_with": ["PET-MAD", "PET-OMat", "MACE-MPA-0"]}], "the local density approximation": [{"method": "LDA", "program": "our DFT code", "values": {"volume": 7.95, "a": 9.329, "b": 5.433, "c": 4.391}, "minus_measured": {"volume": -0.17, "a": -0.067, "b": -0.038, "c": -0.033}, "volume_above_measured_percent": -2.1, "vCPU_hours": 0.13, "longest_run": "Our DFT code, LDA relaxation (28 atoms, 48 k-points, 5 steps): 25 s on 4 vCPUs (Intel Xeon)"}], "GGAs": [{"method": "AM05", "program": "VASP 6.6.1", "values": {"volume": 8.21, "a": 9.432, "b": 5.49, "c": 4.438}, "minus_measured": {"volume": 0.09, "a": 0.036, "b": 0.019, "c": 0.014}, "volume_above_measured_percent": 1.1}, {"method": "BLYP", "program": "our DFT code", "values": {"volume": 8.52, "a": 9.563, "b": 5.562, "c": 4.483}, "minus_measured": {"volume": 0.4, "a": 0.167, "b": 0.091, "c": 0.059}, "volume_above_measured_percent": 4.9, "vCPU_hours": 0.13, "longest_run": "Our DFT code, BLYP relaxation (28 atoms, 48 k-points, 7 steps): 36 s on 4 vCPUs (Intel Xeon)"}, {"method": "PBE", "program": "VASP 6.6.1", "values": {"volume": 8.38, "a": 9.502, "b": 5.53, "c": 4.466}, "minus_measured": {"volume": 0.26, "a": 0.106, "b": 0.059, "c": 0.042}, "volume_above_measured_percent": 3.2}, {"method": "PBE", "program": "our DFT code", "values": {"volume": 8.37, "a": 9.502, "b": 5.529, "c": 4.463}, "minus_measured": {"volume": 0.25, "a": 0.106, "b": 0.058, "c": 0.039}, "volume_above_measured_percent": 3.1, "vCPU_hours": 0.13, "longest_run": "Our DFT code, PBE relaxation (28 atoms, 48 k-points, 5 steps): 34 s on 4 vCPUs (Intel Xeon)"}, {"method": "PBEsol", "program": "our DFT code", "values": {"volume": 8.18, "a": 9.422, "b": 5.486, "c": 4.433}, "minus_measured": {"volume": 0.06, "a": 0.026, "b": 0.015, "c": 0.009}, "volume_above_measured_percent": 0.8, "vCPU_hours": 0.1, "longest_run": "Our DFT code, PBEsol relaxation (28 atoms, 48 k-points, 4 steps): 23 s on 4 vCPUs (Intel Xeon)"}, {"method": "PBEsol", "program": "VASP 6.6.1", "values": {"volume": 8.2, "a": 9.426, "b": 5.488, "c": 4.437}, "minus_measured": {"volume": 0.08, "a": 0.03, "b": 0.017, "c": 0.013}, "volume_above_measured_percent": 0.9}, {"method": "revPBE", "program": "our DFT code", "values": {"volume": 8.52, "a": 9.559, "b": 5.561, "c": 4.489}, "minus_measured": {"volume": 0.4, "a": 0.163, "b": 0.09, "c": 0.065}, "volume_above_measured_percent": 4.9, "vCPU_hours": 0.14, "longest_run": "Our DFT code, revPBE relaxation (28 atoms, 48 k-points, 6 steps): 44 s on 4 vCPUs (Intel Xeon)"}, {"method": "RPBE", "program": "our DFT code", "values": {"volume": 8.57, "a": 9.577, "b": 5.571, "c": 4.496}, "minus_measured": {"volume": 0.45, "a": 0.181, "b": 0.1, "c": 0.072}, "volume_above_measured_percent": 5.5, "vCPU_hours": 0.14, "longest_run": "Our DFT code, RPBE relaxation (28 atoms, 48 k-points, 6 steps): 33 s on 4 vCPUs (Intel Xeon)"}, {"method": "PBEsol, at 300 K with vibrations, on the crystal relaxed again in that", "program": "Our DFT code; the learned potential PET-OMAD; the learned potential PET-MAD; the learned potential PET-OMat", "relaxed_again_from": "r²SCAN", "calculation": "quasi-harmonic phonons", "notes": ["Learned potentials only chose its wavevectors and screened its stability."], "values": {"volume": 8.29}, "details": {"volume": "and 8.18 without them"}, "minus_measured": {"volume": 0.17}, "vCPU_hours": 2.9, "longest_run": "Our DFT code, PBEsol single point (28 atoms, 108 k-points): 34 s on 4 vCPUs (Intel Xeon)"}], "GGAs with dispersion forces": [{"method": "BEEF-vdW", "program": "VASP 6.6.1", "values": {"volume": 8.41, "a": 9.512, "b": 5.538, "c": 4.472}, "minus_measured": {"volume": 0.29, "a": 0.116, "b": 0.067, "c": 0.048}, "volume_above_measured_percent": 3.6}, {"method": "optB86b-vdW", "program": "VASP 6.6.1", "values": {"volume": 8.27, "a": 9.457, "b": 5.506, "c": 4.449}, "minus_measured": {"volume": 0.15, "a": 0.061, "b": 0.035, "c": 0.025}, "volume_above_measured_percent": 1.9}, {"method": "optB88-vdW", "program": "VASP 6.6.1", "values": {"volume": 8.31, "a": 9.471, "b": 5.514, "c": 4.453}, "minus_measured": {"volume": 0.19, "a": 0.075, "b": 0.043, "c": 0.029}, "volume_above_measured_percent": 2.3}, {"method": "PBE+D3", "program": "our DFT code", "values": {"volume": 8.21, "a": 9.432, "b": 5.491, "c": 4.436}, "minus_measured": {"volume": 0.09, "a": 0.036, "b": 0.02, "c": 0.012}, "volume_above_measured_percent": 1.0, "vCPU_hours": 0.17, "longest_run": "Our DFT code, PBE+D3 relaxation (28 atoms, 48 k-points, 5 steps): 54 s on 4 vCPUs (Intel Xeon)"}, {"method": "rev-vdW-DF2", "program": "VASP 6.6.1", "values": {"volume": 8.28, "a": 9.46, "b": 5.508, "c": 4.45}, "minus_measured": {"volume": 0.16, "a": 0.064, "b": 0.037, "c": 0.026}, "volume_above_measured_percent": 2.0}, {"method": "revPBE+D3", "program": "our DFT code", "values": {"volume": 8.18, "a": 9.417, "b": 5.483, "c": 4.433}, "minus_measured": {"volume": 0.06, "a": 0.021, "b": 0.012, "c": 0.009}, "volume_above_measured_percent": 0.7, "vCPU_hours": 0.16, "longest_run": "Our DFT code, revPBE+D3 relaxation (28 atoms, 48 k-points, 6 steps): 39 s on 4 vCPUs (Intel Xeon)"}, {"method": "rVV10", "program": "VASP 6.6.1", "values": {"volume": 8.45, "a": 9.528, "b": 5.547, "c": 4.476}, "minus_measured": {"volume": 0.33, "a": 0.132, "b": 0.076, "c": 0.052}, "volume_above_measured_percent": 4.0}, {"method": "vdW-DF-cx", "program": "VASP 6.6.1", "values": {"volume": 8.25, "a": 9.446, "b": 5.5, "c": 4.447}, "minus_measured": {"volume": 0.13, "a": 0.05, "b": 0.029, "c": 0.023}, "volume_above_measured_percent": 1.6}, {"method": "vdW-DF2", "program": "VASP 6.6.1", "values": {"volume": 8.63, "a": 9.603, "b": 5.589, "c": 4.502}, "minus_measured": {"volume": 0.51, "a": 0.207, "b": 0.118, "c": 0.078}, "volume_above_measured_percent": 6.2}, {"method": "vdW-DF3-opt2", "program": "VASP 6.6.1", "values": {"volume": 8.25, "a": 9.447, "b": 5.501, "c": 4.444}, "minus_measured": {"volume": 0.13, "a": 0.051, "b": 0.03, "c": 0.02}, "volume_above_measured_percent": 1.6}], "meta-GGAs": [{"method": "LAK", "program": "VASP 6.6.1", "values": {"volume": 8.2, "a": 9.434, "b": 5.489, "c": 4.433}, "minus_measured": {"volume": 0.08, "a": 0.038, "b": 0.018, "c": 0.009}, "volume_above_measured_percent": 0.9}, {"method": "MS2", "program": "VASP 6.6.1", "values": {"volume": 8.11, "a": 9.395, "b": 5.468, "c": 4.418}, "minus_measured": {"volume": -0.01, "a": -0.001, "b": -0.003, "c": -0.006}, "volume_above_measured_percent": -0.2}, {"method": "revTPSS", "program": "VASP 6.6.1", "values": {"volume": 8.24, "a": 9.443, "b": 5.498, "c": 4.446}, "minus_measured": {"volume": 0.12, "a": 0.047, "b": 0.027, "c": 0.022}, "volume_above_measured_percent": 1.5}, {"method": "r²SCAN", "program": "our DFT code", "values": {"volume": 8.13, "a": 9.403, "b": 5.473, "c": 4.422}, "minus_measured": {"volume": 0.01, "a": 0.007, "b": 0.002, "c": -0.002}, "volume_above_measured_percent": 0.1, "vCPU_hours": 0.33, "longest_run": "Our DFT code, r²SCAN single point (28 atoms, 48 k-points, spin-polarised): 46 s on 4 vCPUs (Intel Xeon)"}, {"method": "r²SCAN", "program": "VASP 6.6.1", "values": {"volume": 8.12, "a": 9.399, "b": 5.47, "c": 4.422}, "minus_measured": {"volume": 0.0, "a": 0.003, "b": -0.001, "c": -0.002}, "volume_above_measured_percent": 0.0}, {"method": "r²SCAN", "program": "ABINIT 10.8.3", "values": {"volume": 8.14, "a": 9.409, "b": 5.477, "c": 4.425}, "minus_measured": {"volume": 0.02, "a": 0.013, "b": 0.006, "c": 0.001}, "volume_above_measured_percent": 0.3}, {"method": "r²SCAN+D3", "program": "our DFT code", "values": {"volume": 8.05, "a": 9.372, "b": 5.456, "c": 4.41}, "minus_measured": {"volume": -0.07, "a": -0.024, "b": -0.015, "c": -0.014}, "volume_above_measured_percent": -0.9, "vCPU_hours": 0.17, "longest_run": "Our DFT code, r²SCAN+D3 single point (28 atoms, 48 k-points, spin-polarised): 30 s on 4 vCPUs (Intel Xeon)"}, {"method": "r²SCAN+D4", "program": "our DFT code", "values": {"volume": 8.07, "a": 9.378, "b": 5.459, "c": 4.412}, "minus_measured": {"volume": -0.05, "a": -0.018, "b": -0.012, "c": -0.012}, "volume_above_measured_percent": -0.7, "vCPU_hours": 0.31, "longest_run": "Our DFT code, r²SCAN+D4 single point (28 atoms, 48 k-points, spin-polarised): 73 s on 4 vCPUs (Intel Xeon)"}, {"method": "r²SCAN+rVV10", "program": "our DFT code", "values": {"volume": 8.09, "a": 9.385, "b": 5.464, "c": 4.416}, "minus_measured": {"volume": -0.03, "a": -0.011, "b": -0.007, "c": -0.008}, "volume_above_measured_percent": -0.4, "vCPU_hours": 0.44, "longest_run": "Our DFT code, r²SCAN+rVV10 relaxation (28 atoms, 48 k-points, 5 steps): 51 s on 16 vCPUs (Intel Xeon)"}, {"method": "SCAN", "program": "VASP 6.6.1", "values": {"volume": 8.08, "a": 9.381, "b": 5.463, "c": 4.414}, "minus_measured": {"volume": -0.04, "a": -0.015, "b": -0.008, "c": -0.01}, "volume_above_measured_percent": -0.5}, {"method": "r²SCAN, at 300 K with vibrations", "program": "Our DFT code; the learned potential PET-OMAD; the learned potential PET-MAD; the learned potential PET-OMat", "structure_from": "r²SCAN", "calculation": "quasi-harmonic phonons", "notes": ["Learned potentials only chose its wavevectors and screened its stability."], "values": {"volume": 8.23}, "details": {"volume": "and 8.13 without them"}, "minus_measured": {"volume": 0.11}, "vCPU_hours": 4.6, "longest_run": "Our DFT code, r²SCAN single point (56 atoms, 24 k-points, 527 eV cutoff): 63 s on 16 vCPUs (Intel Xeon)"}], "hybrid functionals": [{"method": "B3LYP", "program": "our DFT code", "values": {"volume": 8.24, "a": 9.453, "b": 5.501, "c": 4.437}, "minus_measured": {"volume": 0.12, "a": 0.057, "b": 0.03, "c": 0.013}, "volume_above_measured_percent": 1.4, "vCPU_hours": 1.5, "longest_run": "Our DFT code, B3LYP relaxation (28 atoms, 18 k-points, 6 steps): 3.8 min on 16 vCPUs (Intel Xeon)"}, {"method": "HSE06", "program": "our DFT code", "values": {"volume": 8.1, "a": 9.39, "b": 5.466, "c": 4.416}, "minus_measured": {"volume": -0.02, "a": -0.006, "b": -0.005, "c": -0.008}, "volume_above_measured_percent": -0.3, "vCPU_hours": 1.0, "longest_run": "Our DFT code, HSE06 relaxation (28 atoms, 18 k-points, 4 steps): 69 s on 16 vCPUs (Intel Xeon)"}, {"method": "HSE06", "program": "VASP 6.6.1", "values": {"volume": 8.11, "a": 9.395, "b": 5.469, "c": 4.419}, "minus_measured": {"volume": -0.01, "a": -0.001, "b": -0.002, "c": -0.005}, "volume_above_measured_percent": -0.2}, {"method": "HSE06+D3", "program": "our DFT code", "values": {"volume": 7.93, "a": 9.319, "b": 5.427, "c": 4.389}, "minus_measured": {"volume": -0.19, "a": -0.077, "b": -0.044, "c": -0.035}, "volume_above_measured_percent": -2.4, "vCPU_hours": 1.1, "longest_run": "Our DFT code, HSE06+D3 relaxation (28 atoms, 18 k-points, 5 steps): 83 s on 16 vCPUs (Intel Xeon)"}, {"method": "HSEsol", "program": "our DFT code", "values": {"volume": 7.97, "a": 9.338, "b": 5.437, "c": 4.396}, "minus_measured": {"volume": -0.15, "a": -0.058, "b": -0.034, "c": -0.028}, "volume_above_measured_percent": -1.9, "vCPU_hours": 1.9, "longest_run": "Our DFT code, HSEsol relaxation (28 atoms, 18 k-points, 5 steps): 4.1 min on 16 vCPUs (Intel Xeon)"}, {"method": "PBE0", "program": "our DFT code", "values": {"volume": 8.1, "a": 9.39, "b": 5.466, "c": 4.416}, "minus_measured": {"volume": -0.02, "a": -0.006, "b": -0.005, "c": -0.008}, "volume_above_measured_percent": -0.3, "vCPU_hours": 1.1, "longest_run": "Our DFT code, PBE0 relaxation (28 atoms, 18 k-points, 4 steps): 2.5 min on 16 vCPUs (Intel Xeon)"}, {"method": "r²SCAN0", "program": "our DFT code", "values": {"volume": 7.97, "a": 9.338, "b": 5.436, "c": 4.395}, "minus_measured": {"volume": -0.15, "a": -0.058, "b": -0.035, "c": -0.029}, "volume_above_measured_percent": -1.9, "vCPU_hours": 0.81, "longest_run": "Our DFT code, r²SCAN0 relaxation (28 atoms, 18 k-points, 5 steps): 85 s on 16 vCPUs (Intel Xeon)"}, {"method": "r²SCANh", "program": "our DFT code", "values": {"volume": 8.06, "a": 9.376, "b": 5.458, "c": 4.41}, "minus_measured": {"volume": -0.06, "a": -0.02, "b": -0.013, "c": -0.014}, "volume_above_measured_percent": -0.8, "vCPU_hours": 0.86, "longest_run": "Our DFT code, r²SCANh relaxation (28 atoms, 18 k-points, 4 steps): 71 s on 16 vCPUs (Intel Xeon)"}], "quantum Monte Carlo and coupled clusters": [{"method": "AFQMC", "program": "Our DFT code; VASP 6.6.1", "structure_from": "r²SCAN", "calculation": "AFQMC on the volume", "qualified_as": {"volume": "in a supercell of 28 atoms, carried to the infinite crystal by the RPA"}, "uncertainty_of_the_calculation": {"volume": 0.09}, "notes": ["Our DFT code calculated the energy by auxiliary-field quantum Monte Carlo (AFQMC) at 7.35, 8.13 and 8.98 Å³ per atom, in a supercell of 28 atoms at one k-point, with a basis made from PBEsol's orbitals. VASP carried it to the infinite crystal by the random-phase approximation (RPA) on Hartree–Fock orbitals. The cell's shape changes as it does under a slight pressure in r²SCAN. At each volume, r²SCAN relaxed the atoms.", "Correlation in the outer cores of Al and As is left out here, and in tests with the RPA that omission enlarged three compounds' volumes by 0.7 to 2.5%."], "values": {"volume": 8.2}, "minus_measured": {"volume": 0.08}}]}, "without_a_value": [{"methods": ["r²SCAN-L in VASP"], "why": "Our set-up doesn't run it."}, {"methods": ["OFR2 in VASP"], "why": "Our set-up doesn't run it."}]}